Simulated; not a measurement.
{"formula": "CuFeS2", "space_group": "I-42d", "property": "formation and cohesive energy", "units": {"formation energy": "eV per atom", "cohesive energy": "eV per atom"}, "notes": ["A measured enthalpy of formation is usually for about 298 K, and from the elements in their standard states. It includes zero-point motion and the heat that the compound and its elements take up from 0 K, which a calculated formation energy leaves out.", "The measured volume is a single paper's, mostly at room temperature, and other papers' can differ from it by 1 or 2%.", "The starting structure is a measured one from the Crystallography Open Database, with 8 atoms in the primitive cell.", "Each ground state has the lowest of a few collinear magnetic orders, which needn't be the real crystal's.", "A method without structure_from relaxed the crystal itself. Its time sums all of its runs on this crystal, with any search of magnetic orders. A method with structure_from starts from that ground state, whose runs its time leaves out, and so does one with relaxed_again_from, which then relaxes the crystal by its own method. Runs on elements and free atoms, which many crystals share, are mostly left out too. Machines differ, so like runs' times can differ severalfold. K-points are counted before symmetry."], "notes_on_several_methods": [{"methods": ["LDA", "BLYP", "PBE", "PBEsol", "revPBE", "RPBE", "optB88-vdW", "PBE+D3", "rev-vdW-DF2", "revPBE+D3", "rVV10", "vdW-DF-cx", "vdW-DF2", "vdW-DF3-opt2"], "note": "The ground state's runs didn't search the filling of the open d or f shell, so a state of lower energy, perhaps with a gap, may have been missed."}], "caution": "Some of these results are doubtful; see the notes after them.", "measured": [{"quantity": "enthalpy of formation", "value": -0.502, "conditions": "at 298.15 K, from equilibrium measurements, taken here to be of the form with space group I-42d", "source": "assessed by Robie et al., The Journal of Chemical Thermodynamics, 1985"}, {"quantity": "cohesive energy", "value": 3.89, "conditions": "as an enthalpy, which we made from the first enthalpy of formation above and the elements' measured enthalpies of atomisation at 298 K", "source": "for the elements, Cox et al., CODATA Key Values for Thermodynamics, 1989; McBride et al., NASA Glenn Coefficients for Calculating Thermodynamic Properties of Individual Species, 2002", "remark": "Vibrations, and the free atoms' spin–orbit coupling, usually put such a value below the cohesive energy that is calculated without them, most of all with light or with heavy elements."}], "calculated": {"the local density approximation": [{"method": "LDA", "program": "our DFT code", "notes": ["Its PAW files were made for PBE, and in tests two programs' LDA formation energies typically differed by 0.01 eV per atom, and by 0.02 in oxides."], "values": {"formation energy": -0.361}, "minus_measured": {"formation energy": 0.141}, "volume_above_measured_percent": -12.8, "magnetic_order": "antiferromagnetic", "vCPU_hours": 2.6, "longest_run": "Our DFT code, LDA relaxation (8 atoms, 288 k-points, spin-polarised, 6 steps): 5.9 min on 4 vCPUs (Intel Xeon)"}], "GGAs": [{"method": "BLYP", "program": "our DFT code", "values": {"formation energy": -0.457}, "minus_measured": {"formation energy": 0.045}, "volume_above_measured_percent": 5.0, "magnetic_order": "antiferromagnetic", "vCPU_hours": 6.1, "longest_run": "Our DFT code, BLYP relaxation (16 atoms, 120 k-points, spin-polarised, 6 steps): 7.2 min on 16 vCPUs (Intel Xeon)"}, {"method": "PBE", "program": "VASP 6.6.1", "values": {"formation energy": -0.371}, "minus_measured": {"formation energy": 0.131}, "volume_above_measured_percent": -1.3, "magnetic_order": "antiferromagnetic, undecided"}, {"method": "PBE", "program": "our DFT code", "values": {"formation energy": -0.376}, "minus_measured": {"formation energy": 0.126}, "volume_above_measured_percent": -1.5, "magnetic_order": "antiferromagnetic", "vCPU_hours": 1.7, "longest_run": "Our DFT code, PBE relaxation (8 atoms, 245 k-points, spin-polarised, 11 steps): 1.7 min on 4 vCPUs (AMD EPYC)"}, {"method": "PBEsol", "program": "our DFT code", "values": {"formation energy": -0.369}, "minus_measured": {"formation energy": 0.133}, "volume_above_measured_percent": -7.5, "magnetic_order": "antiferromagnetic", "vCPU_hours": 4.2, "longest_run": "Our DFT code, PBEsol relaxation (8 atoms, 245 k-points, spin-polarised, 10 steps): 5.0 min on 4 vCPUs (Intel Xeon)", "notes_on_the_results": {"notes": ["Its formation energy is from fcc Cu (space group Fm-3m), hcp Fe (space group P6_3/mmc, antiferromagnetic in PBEsol, unlike the real metal; PBEsol puts this form 37 meV per atom lower than bcc Fe) and orthorhombic S₈ (space group Fddd)."]}}, {"method": "PBEsol", "program": "VASP 6.6.1", "values": {"formation energy": -0.365}, "minus_measured": {"formation energy": 0.137}, "volume_above_measured_percent": -7.2, "magnetic_order": "antiferromagnetic", "notes_on_the_results": {"notes": ["Its formation energy is from fcc Cu (space group Fm-3m), hcp Fe (space group P6_3/mmc, antiferromagnetic in PBEsol, unlike the real metal; PBEsol puts this form 36 meV per atom lower than bcc Fe) and orthorhombic S₈ (space group Fddd)."]}}, {"method": "revPBE", "program": "our DFT code", "values": {"formation energy": -0.339}, "minus_measured": {"formation energy": 0.163}, "volume_above_measured_percent": 1.7, "magnetic_order": "antiferromagnetic", "vCPU_hours": 1.6, "longest_run": "Our DFT code, revPBE relaxation (16 atoms, 128 k-points, spin-polarised, 6 steps): 96 s on 16 vCPUs (AMD EPYC)"}, {"method": "RPBE", "program": "our DFT code", "values": {"formation energy": -0.34}, "minus_measured": {"formation energy": 0.162}, "volume_above_measured_percent": 3.0, "magnetic_order": "antiferromagnetic", "vCPU_hours": 1.5, "longest_run": "Our DFT code, RPBE relaxation (8 atoms, 245 k-points, spin-polarised, 9 steps): 85 s on 4 vCPUs (AMD EPYC)"}], "GGAs with dispersion forces": [{"method": "BEEF-vdW", "program": "VASP 6.6.1", "values": {"formation energy": -0.394}, "minus_measured": {"formation energy": 0.108}, "volume_above_measured_percent": 1.9, "magnetic_order": "antiferromagnetic"}, {"method": "optB88-vdW", "program": "VASP 6.6.1", "values": {"formation energy": -0.441}, "minus_measured": {"formation energy": 0.061}, "volume_above_measured_percent": -1.5, "magnetic_order": "antiferromagnetic"}, {"method": "PBE+D3", "program": "our DFT code", "caution": "Some of these results are doubtful; see the notes after them.", "values": {"formation energy": -0.417}, "minus_measured": {"formation energy": 0.085}, "volume_above_measured_percent": -6.0, "magnetic_order": "antiferromagnetic", "vCPU_hours": 3.7, "longest_run": "Our DFT code, PBE+D3 single point with band energies (8 atoms, 800 k-points, bands at 756 k-points, spin-polarised): 2.4 min on 16 vCPUs (Intel Xeon)"}, {"method": "rev-vdW-DF2", "program": "VASP 6.6.1", "values": {"formation energy": -0.407}, "minus_measured": {"formation energy": 0.095}, "volume_above_measured_percent": -3.4, "magnetic_order": "antiferromagnetic"}, {"method": "revPBE+D3", "program": "our DFT code", "caution": "Some of these results are doubtful; see the notes after them.", "values": {"formation energy": -0.443}, "minus_measured": {"formation energy": 0.059}, "volume_above_measured_percent": -7.6, "magnetic_order": "antiferromagnetic", "vCPU_hours": 4.4, "longest_run": "Our DFT code, revPBE+D3 single point (16 atoms, 128 k-points, spin-polarised, light settings): 3.3 min on 16 vCPUs (Intel Xeon)"}, {"method": "rVV10", "program": "VASP 6.6.1", "values": {"formation energy": -0.406}, "minus_measured": {"formation energy": 0.096}, "volume_above_measured_percent": -0.1, "magnetic_order": "antiferromagnetic"}, {"method": "vdW-DF-cx", "program": "VASP 6.6.1", "values": {"formation energy": -0.377}, "minus_measured": {"formation energy": 0.125}, "volume_above_measured_percent": -5.3, "magnetic_order": "antiferromagnetic"}, {"method": "vdW-DF2", "program": "VASP 6.6.1", "values": {"formation energy": -0.512}, "minus_measured": {"formation energy": -0.01}, "volume_above_measured_percent": 7.9, "magnetic_order": "antiferromagnetic, undecided"}, {"method": "vdW-DF3-opt2", "program": "VASP 6.6.1", "values": {"formation energy": -0.409}, "minus_measured": {"formation energy": 0.093}, "volume_above_measured_percent": -4.0, "magnetic_order": "antiferromagnetic"}], "meta-GGAs": [{"method": "LAK", "program": "VASP 6.6.1", "values": {"formation energy": -0.626}, "minus_measured": {"formation energy": -0.124}, "volume_above_measured_percent": 5.2, "magnetic_order": "antiferromagnetic"}, {"method": "MS2", "program": "VASP 6.6.1", "values": {"formation energy": -0.313}, "minus_measured": {"formation energy": 0.189}, "volume_above_measured_percent": -1.6, "magnetic_order": "antiferromagnetic"}, {"method": "OFR2", "program": "VASP 6.6.1", "notes": ["In our tests this functional took one or more elements, which it isn't run on, to energies that seem too low by over 0.1 eV per atom. A compound could do the same."], "values": {"formation energy": -0.411}, "minus_measured": {"formation energy": 0.091}, "volume_above_measured_percent": -4.5, "magnetic_order": "antiferromagnetic"}, {"method": "revTPSS", "program": "VASP 6.6.1", "notes": ["In our tests this functional took one or more elements, which it isn't run on, to energies that seem too low by over 0.1 eV per atom. A compound could do the same."], "values": {"formation energy": -0.225}, "minus_measured": {"formation energy": 0.277}, "volume_above_measured_percent": -3.0, "magnetic_order": "antiferromagnetic"}, {"method": "r²SCAN", "program": "our DFT code", "values": {"formation energy": -0.539, "cohesive energy": 4.16}, "minus_measured": {"formation energy": -0.037, "cohesive energy": 0.27}, "volume_above_measured_percent": -1.2, "magnetic_order": "antiferromagnetic", "vCPU_hours": 2.7, "longest_run": "Our DFT code, r²SCAN relaxation (16 atoms, 60 k-points, spin-polarised, 6 steps): 1.8 min on 16 vCPUs (AMD EPYC)"}, {"method": "r²SCAN", "program": "VASP 6.6.1", "values": {"formation energy": -0.547, "cohesive energy": 4.15}, "minus_measured": {"formation energy": -0.045, "cohesive energy": 0.26}, "volume_above_measured_percent": -1.3, "magnetic_order": "antiferromagnetic"}, {"method": "r²SCAN", "program": "ABINIT 10.8.3", "values": {"formation energy": -0.543}, "minus_measured": {"formation energy": -0.041}, "volume_above_measured_percent": -1.0, "magnetic_order": "antiferromagnetic"}, {"method": "r²SCAN+D3", "program": "our DFT code", "caution": "Some of these results are doubtful; see the notes after them.", "values": {"formation energy": -0.547}, "minus_measured": {"formation energy": -0.045}, "volume_above_measured_percent": -3.0, "magnetic_order": "antiferromagnetic", "vCPU_hours": 2.1, "longest_run": "Our DFT code, r²SCAN+D3 relaxation (8 atoms, 147 k-points, spin-polarised, 5 steps): 85 s on 16 vCPUs (Intel Xeon)"}, {"method": "r²SCAN+D4", "program": "our DFT code", "values": {"formation energy": -0.553}, "minus_measured": {"formation energy": -0.051}, "volume_above_measured_percent": -2.5, "magnetic_order": "antiferromagnetic", "vCPU_hours": 2.0, "longest_run": "Our DFT code, r²SCAN+D4 relaxation (16 atoms, 60 k-points, spin-polarised, 6 steps): 93 s on 16 vCPUs (Intel Xeon)"}, {"method": "r²SCAN+rVV10", "program": "our DFT code", "values": {"formation energy": -0.529, "cohesive energy": 4.33}, "minus_measured": {"formation energy": -0.027, "cohesive energy": 0.44}, "volume_above_measured_percent": -2.5, "magnetic_order": "antiferromagnetic", "vCPU_hours": 3.1, "longest_run": "Our DFT code, r²SCAN+rVV10 relaxation (8 atoms, 128 k-points, spin-polarised, 9 steps): 2.1 min on 16 vCPUs (Intel Xeon)"}], "hybrid functionals": [{"method": "B3LYP", "program": "our DFT code", "values": {"formation energy": -0.627}, "minus_measured": {"formation energy": -0.125}, "volume_above_measured_percent": 6.5, "magnetic_order": "antiferromagnetic", "vCPU_hours": 8.8, "longest_run": "Our DFT code, B3LYP relaxation (8 atoms, 75 k-points, spin-polarised, 5 steps): 9.1 min on 16 vCPUs (Intel Xeon)"}, {"method": "HSE06", "program": "our DFT code", "values": {"formation energy": -0.585}, "minus_measured": {"formation energy": -0.083}, "volume_above_measured_percent": 2.4, "magnetic_order": "antiferromagnetic", "vCPU_hours": 8.8, "longest_run": "Our DFT code, HSE06 relaxation (8 atoms, 75 k-points, spin-polarised, 5 steps): 5.2 min on 16 vCPUs (Intel Xeon)"}, {"method": "HSE06+D3", "program": "our DFT code", "caution": "Some of these results are doubtful; see the notes after them.", "values": {"formation energy": -0.604}, "minus_measured": {"formation energy": -0.102}, "volume_above_measured_percent": -2.2, "magnetic_order": "antiferromagnetic", "vCPU_hours": 8.0, "longest_run": "Our DFT code, HSE06+D3 relaxation (8 atoms, 75 k-points, spin-polarised, 4 steps): 6.1 min on 16 vCPUs (Intel Xeon)"}, {"method": "HSEsol", "program": "our DFT code", "values": {"formation energy": -0.577}, "minus_measured": {"formation energy": -0.075}, "volume_above_measured_percent": -1.5, "magnetic_order": "antiferromagnetic", "vCPU_hours": 8.5, "longest_run": "Our DFT code, HSEsol relaxation (8 atoms, 75 k-points, spin-polarised, 4 steps): 5.5 min on 16 vCPUs (AMD EPYC)"}, {"method": "PBE0", "program": "our DFT code", "values": {"formation energy": -0.59}, "minus_measured": {"formation energy": -0.088}, "volume_above_measured_percent": 2.2, "magnetic_order": "antiferromagnetic", "vCPU_hours": 13, "longest_run": "Our DFT code, PBE0 single point (8 atoms, 75 k-points, spin-polarised): 14 min on 16 vCPUs (Intel Xeon)"}, {"method": "r²SCAN0", "program": "our DFT code", "values": {"formation energy": -0.714}, "minus_measured": {"formation energy": -0.212}, "volume_above_measured_percent": 2.0, "magnetic_order": "antiferromagnetic", "vCPU_hours": 14, "longest_run": "Our DFT code, r²SCAN0 relaxation (8 atoms, 75 k-points, spin-polarised, 5 steps): 17 min on 16 vCPUs (Intel Xeon)"}, {"method": "r²SCANh", "program": "our DFT code", "values": {"formation energy": -0.601}, "minus_measured": {"formation energy": -0.099}, "volume_above_measured_percent": 0.1, "magnetic_order": "antiferromagnetic", "vCPU_hours": 8.6, "longest_run": "Our DFT code, r²SCANh relaxation (8 atoms, 75 k-points, spin-polarised, 4 steps): 5.4 min on 16 vCPUs (AMD EPYC)"}]}, "without_a_value": [{"methods": ["AM05 in VASP"], "why": "It ran, and gave no value of this that we count. Its report says: Elemental S couldn't be calculated in AM05, so there is no formation energy."}, {"methods": ["optB86b-vdW in VASP"], "why": "It ran, and gave no value of this that we count. Its report says: Elemental Fe couldn't be calculated in optB86b-vdW, so there is no formation energy."}, {"methods": ["PBE+U in our DFT code"], "why": "It ran, and gave no value of this that we count."}, {"methods": ["SCAN in VASP"], "why": "Our set-up doesn't run it."}, {"methods": ["r²SCAN-L in VASP"], "why": "It gave no result. The electrons settled in another state when the bands were calculated."}], "notes_on_the_results": {"notes_on_several_methods": [{"methods": ["PBE+D3", "revPBE+D3", "r²SCAN+D3", "HSE06+D3"], "note": "D3's coefficients change steeply with this crystal's size, which may have given it a false cell, energy, modulus or magnetic order."}]}}